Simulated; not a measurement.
{"formula": "VOCl", "space_group": "Pmmn", "property": "magnetic order and moments", "units": {"spin moment of V": "μB"}, "notes": ["A real order can be non-collinear, or repeat over a longer distance than any of the few arrangements that are calculated.", "An ordered moment that is measured by neutrons includes the orbital part, and in an antiferromagnet is lowered by zero-point fluctuations of the spins, while a calculated one is the spin within a sphere.", "An atom's calculated moment is the spin within a sphere whose radius is about 0.4 of its shortest bond. That isn't what is measured: in an ionic crystal it leaves out part of the ion's spin, a tenth in one test. So no difference from a measured moment is worked out.", "A calculated order is given here only by its sort, so an antiferromagnetic one may have another pattern than the measured one.", "The measured volume is a single paper's, mostly at room temperature, and other papers' can differ from it by 1 or 2%.", "A ground state's magnetic order is among collinear orders.", "A ground state's spin moment of V is of the spin within an atomic sphere.", "A hybrid's magnetic order is among a few collinear orders from r²SCAN's search.", "The starting structure is a measured one from the Crystallography Open Database, with 6 atoms in the primitive cell.", "The ground states with a U are in r²SCAN+U+rVV10 (U = 1 eV on V) and PBE+U (U = 2.4 eV on V).", "Each ground state has the lowest of a few collinear magnetic orders, which needn't be the real crystal's.", "A method without structure_from relaxed the crystal itself. Its time sums all of its runs on this crystal, with any search of magnetic orders. A method with structure_from starts from that ground state, whose runs its time leaves out, and so does one with relaxed_again_from, which then relaxes the crystal by its own method. Runs on elements and free atoms, which many crystals share, are mostly left out too. Machines differ, so like runs' times can differ severalfold. K-points are counted before symmetry."], "notes_on_several_methods": [{"methods": ["BLYP", "PBE", "PBEsol", "revPBE", "RPBE", "BEEF-vdW", "optB86b-vdW", "optB88-vdW", "PBE+D3", "rev-vdW-DF2", "revPBE+D3", "rVV10", "vdW-DF-cx", "vdW-DF3-opt2"], "note": "The ground state's runs didn't search the filling of the open d or f shell, so a state of lower energy, perhaps with a gap, may have been missed."}], "caution": "Some of these results are doubtful; see the notes after them.", "measured": [{"quantity": "magnetic order", "value": "antiferromagnetic", "conditions": "doubling all three axes, at 2 K, by neutron diffraction, on a powder", "source": "Komarek et al., arXiv:0902.0544, 2009"}, {"quantity": "ordered moment of V", "value": 1.3, "conditions": "roughly, at 2 K, by neutron diffraction, on a powder", "source": "Komarek et al., arXiv:0902.0544, 2009"}], "calculated": {"the local density approximation": [{"method": "LDA", "program": "our DFT code", "values": {"magnetic order": "none", "spin moment of V": 0.0}, "volume_above_measured_percent": -14.5, "vCPU_hours": 2.4, "longest_run": "Our DFT code, LDA relaxation (12 atoms, 216 k-points, spin-polarised, 8 steps): 77 s on 16 vCPUs (Intel Xeon)", "notes_on_the_results": {"notes": ["Its relaxed structure has space group P2_1/m."]}}], "GGAs": [{"method": "BLYP", "program": "our DFT code", "qualified_as": {"magnetic order": "undecided"}, "caution": "Some of these results are doubtful; see the notes after them.", "values": {"magnetic order": "ferromagnetic", "spin moment of V": 1.53}, "volume_above_measured_percent": 78.3, "vCPU_hours": 4.1, "longest_run": "Our DFT code, BLYP relaxation (24 atoms, 60 k-points, spin-polarised, 19 steps): 2.2 min on 16 vCPUs (Intel Xeon)"}, {"method": "PBE", "program": "VASP 6.6.1", "qualified_as": {"magnetic order": "undecided"}, "values": {"magnetic order": "antiferromagnetic", "spin moment of V": 1.47}, "volume_above_measured_percent": 13.2}, {"method": "PBE", "program": "our DFT code", "qualified_as": {"magnetic order": "undecided"}, "values": {"magnetic order": "antiferromagnetic", "spin moment of V": 1.47}, "volume_above_measured_percent": 13.2, "vCPU_hours": 1.6, "longest_run": "Our DFT code, PBE relaxation (12 atoms, 432 k-points, spin-polarised, 7 steps): 48 s on 16 vCPUs (Intel Xeon)"}, {"method": "PBEsol", "program": "our DFT code", "values": {"magnetic order": "antiferromagnetic", "spin moment of V": 1.08}, "volume_above_measured_percent": -2.2, "vCPU_hours": 1.4, "longest_run": "Our DFT code, PBEsol relaxation (12 atoms, 192 k-points, spin-polarised, 14 steps): 46 s on 16 vCPUs (Intel Xeon)"}, {"method": "PBEsol", "program": "VASP 6.6.1", "values": {"magnetic order": "antiferromagnetic", "spin moment of V": 1.08}, "volume_above_measured_percent": -2.0}, {"method": "revPBE", "program": "our DFT code", "qualified_as": {"magnetic order": "undecided"}, "caution": "Some of these results are doubtful; see the notes after them.", "values": {"magnetic order": "ferromagnetic", "spin moment of V": 1.53}, "volume_above_measured_percent": 32.8, "vCPU_hours": 1.2, "longest_run": "Our DFT code, revPBE relaxation (24 atoms, 168 k-points, spin-polarised, 8 steps): 95 s on 16 vCPUs (Intel Xeon)"}, {"method": "RPBE", "program": "our DFT code", "qualified_as": {"magnetic order": "undecided"}, "caution": "Some of these results are doubtful; see the notes after them.", "values": {"magnetic order": "ferromagnetic", "spin moment of V": 1.54}, "volume_above_measured_percent": 23.5, "vCPU_hours": 1.1, "longest_run": "Our DFT code, RPBE relaxation (24 atoms, 192 k-points, spin-polarised, 8 steps): 47 s on 16 vCPUs (AMD EPYC)"}], "GGAs with dispersion forces": [{"method": "BEEF-vdW", "program": "VASP 6.6.1", "qualified_as": {"magnetic order": "undecided"}, "values": {"magnetic order": "ferromagnetic", "spin moment of V": 1.55}, "volume_above_measured_percent": 6.7}, {"method": "optB86b-vdW", "program": "VASP 6.6.1", "qualified_as": {"magnetic order": "undecided"}, "values": {"magnetic order": "antiferromagnetic", "spin moment of V": 1.45}, "volume_above_measured_percent": -2.2}, {"method": "optB88-vdW", "program": "VASP 6.6.1", "qualified_as": {"magnetic order": "undecided"}, "values": {"magnetic order": "antiferromagnetic", "spin moment of V": 1.47}, "volume_above_measured_percent": -1.2}, {"method": "PBE+D3", "program": "our DFT code", "values": {"magnetic order": "antiferromagnetic", "spin moment of V": 1.18}, "volume_above_measured_percent": -6.4, "vCPU_hours": 1.8, "longest_run": "Our DFT code, PBE+D3 relaxation (6 atoms, 900 k-points, spin-polarised, 8 steps): 39 s on 16 vCPUs (Intel Xeon)", "notes_on_the_results": {"notes": ["By our own fit to the orders' energies, the V–V pairs at 2.94 Å favour opposed spins, yet this order has half of them parallel. So a non-collinear order, which this search leaves out, may be lower on the undistorted crystal, although this order's distortion can make up for that."]}}, {"method": "rev-vdW-DF2", "program": "VASP 6.6.1", "values": {"magnetic order": "antiferromagnetic", "spin moment of V": 1.45}, "volume_above_measured_percent": -1.9}, {"method": "revPBE+D3", "program": "our DFT code", "values": {"magnetic order": "antiferromagnetic", "spin moment of V": 1.45}, "volume_above_measured_percent": -4.2, "vCPU_hours": 1.4, "longest_run": "Our DFT code, revPBE+D3 single point with band energies (24 atoms, 224 k-points, bands at 192 k-points, spin-polarised): 87 s on 16 vCPUs (Intel Xeon)"}, {"method": "rVV10", "program": "VASP 6.6.1", "qualified_as": {"magnetic order": "undecided"}, "values": {"magnetic order": "antiferromagnetic", "spin moment of V": 1.46}, "volume_above_measured_percent": -0.5}, {"method": "vdW-DF-cx", "program": "VASP 6.6.1", "values": {"magnetic order": "antiferromagnetic", "spin moment of V": 1.15}, "volume_above_measured_percent": -5.6}, {"method": "vdW-DF2", "program": "VASP 6.6.1", "values": {"magnetic order": "antiferromagnetic", "spin moment of V": 1.46}, "volume_above_measured_percent": 6.5}, {"method": "vdW-DF3-opt2", "program": "VASP 6.6.1", "values": {"magnetic order": "antiferromagnetic", "spin moment of V": 1.16}, "volume_above_measured_percent": -7.0}], "meta-GGAs": [{"method": "LAK", "program": "VASP 6.6.1", "values": {"magnetic order": "antiferromagnetic", "spin moment of V": 1.52}, "volume_above_measured_percent": 2.7}, {"method": "MS2", "program": "VASP 6.6.1", "values": {"magnetic order": "antiferromagnetic", "spin moment of V": 1.48}, "volume_above_measured_percent": 6.9}, {"method": "revTPSS", "program": "VASP 6.6.1", "caution": "Some of these results are doubtful; see the notes after them.", "values": {"magnetic order": "antiferromagnetic", "spin moment of V": 1.43}, "volume_above_measured_percent": 20.1}, {"method": "r²SCAN", "program": "our DFT code", "values": {"magnetic order": "antiferromagnetic", "spin moment of V": 1.49}, "volume_above_measured_percent": 3.3, "vCPU_hours": 0.52, "longest_run": "Our DFT code, r²SCAN single point (6 atoms, 80 k-points, spin-polarised): 23 s on 4 vCPUs (Intel Xeon)"}, {"method": "r²SCAN", "program": "VASP 6.6.1", "values": {"magnetic order": "antiferromagnetic", "spin moment of V": 1.49}, "volume_above_measured_percent": 3.0}, {"method": "r²SCAN", "program": "ABINIT 10.8.3", "values": {"magnetic order": "antiferromagnetic", "spin moment of V": 1.5}, "volume_above_measured_percent": 4.7}, {"method": "r²SCAN+D3", "program": "our DFT code", "values": {"magnetic order": "antiferromagnetic", "spin moment of V": 1.48}, "volume_above_measured_percent": -1.3, "vCPU_hours": 0.49, "longest_run": "Our DFT code, r²SCAN+D3 single point (6 atoms, 480 k-points, spin-polarised): 33 s on 4 vCPUs (Intel Xeon)"}, {"method": "r²SCAN+D4", "program": "our DFT code", "values": {"magnetic order": "antiferromagnetic", "spin moment of V": 1.48}, "volume_above_measured_percent": 0.1, "vCPU_hours": 0.53, "longest_run": "Our DFT code, r²SCAN+D4 single point (6 atoms, 480 k-points, spin-polarised): 34 s on 4 vCPUs (Intel Xeon)"}, {"method": "r²SCAN+rVV10", "program": "our DFT code", "values": {"magnetic order": "antiferromagnetic", "spin moment of V": 1.48}, "volume_above_measured_percent": -1.2, "vCPU_hours": 0.64, "longest_run": "Our DFT code, r²SCAN+rVV10 single point (6 atoms, 480 k-points, spin-polarised): 37 s on 4 vCPUs (Intel Xeon)"}, {"method": "SCAN", "program": "VASP 6.6.1", "values": {"magnetic order": "antiferromagnetic", "spin moment of V": 1.48}, "volume_above_measured_percent": 1.5}], "functionals with a Hubbard U": [{"method": "PBE+U", "program": "our DFT code", "values": {"magnetic order": "antiferromagnetic", "spin moment of V": 1.52}, "volume_above_measured_percent": 16.5, "vCPU_hours": 0.88, "longest_run": "Our DFT code, PBE+U relaxation (6 atoms, 80 k-points, spin-polarised, 8 steps): 33 s on 4 vCPUs (Intel Xeon)"}, {"method": "r²SCAN+U+rVV10", "program": "our DFT code", "values": {"magnetic order": "antiferromagnetic", "spin moment of V": 1.51}, "volume_above_measured_percent": -0.3, "vCPU_hours": 0.66, "longest_run": "Our DFT code, r²SCAN+U+rVV10 single point (6 atoms, 384 k-points, spin-polarised): 31 s on 4 vCPUs (Intel Xeon)"}, {"method": "PBEsol with its own U and V", "program": "our DFT code", "structure_from": "r²SCAN+U+rVV10", "calculation": "linear response for U and V", "magnetic_order_of_its_ground_state": "antiferromagnetic", "values": {"spin moment of V": 1.53}, "vCPU_hours": 1.1, "longest_run": "Our DFT code, PBEsol+U+V self-consistent Hubbard parameters by DFPT with ground states and bands (12 atoms, 8 k-points, 8-point q-mesh, spin-polarised): 4.3 min on 16 vCPUs (Intel Xeon)"}, {"method": "r²SCAN with its own U and V", "program": "our DFT code", "structure_from": "r²SCAN+U+rVV10", "calculation": "linear response for U and V in r²SCAN", "magnetic_order_of_its_ground_state": "antiferromagnetic", "values": {"spin moment of V": 1.56}, "vCPU_hours": 23, "longest_run": "Our DFT code, r²SCAN+U+V self-consistent Hubbard parameters by finite-difference linear response in the cell and a supercell, with ground states and bands (96 atoms, 2 k-points, spin-polarised): 43 min on 32 vCPUs (Intel Xeon)"}], "hybrid functionals": [{"method": "B3LYP", "program": "our DFT code", "qualified_as": {"magnetic order": "its energy against the other sort of order wasn't established"}, "caution": "Some of these results are doubtful; see the notes after them.", "values": {"magnetic order": "antiferromagnetic", "spin moment of V": 1.53}, "volume_above_measured_percent": 60.2, "vCPU_hours": 4.3, "longest_run": "Our DFT code, B3LYP relaxation (12 atoms, 48 k-points, spin-polarised, 20 steps): 4.5 min on 16 vCPUs (AMD EPYC)"}, {"method": "HSE06", "program": "our DFT code", "qualified_as": {"magnetic order": "its energy against the other sort of order wasn't established"}, "values": {"magnetic order": "antiferromagnetic", "spin moment of V": 1.52}, "volume_above_measured_percent": 12.7, "vCPU_hours": 3.4, "longest_run": "Our DFT code, HSE06 relaxation (12 atoms, 48 k-points, spin-polarised, 9 steps): 4.2 min on 16 vCPUs (Intel Xeon)"}, {"method": "HSE06+D3", "program": "our DFT code", "values": {"magnetic order": "antiferromagnetic", "spin moment of V": 1.5}, "volume_above_measured_percent": -3.4, "vCPU_hours": 2.8, "longest_run": "Our DFT code, HSE06+D3 single point (12 atoms, 75 k-points, spin-polarised): 2.9 min on 16 vCPUs (Intel Xeon)"}, {"method": "HSEsol", "program": "our DFT code", "values": {"magnetic order": "antiferromagnetic", "spin moment of V": 1.5}, "volume_above_measured_percent": 3.8, "vCPU_hours": 8.4, "longest_run": "Our DFT code, HSEsol relaxation (12 atoms, 48 k-points, spin-polarised, 8 steps): 17 min on 16 vCPUs (Intel Xeon)"}, {"method": "PBE0", "program": "our DFT code", "qualified_as": {"magnetic order": "its energy against the other sort of order wasn't established"}, "values": {"magnetic order": "antiferromagnetic", "spin moment of V": 1.52}, "volume_above_measured_percent": 12.3, "vCPU_hours": 2.8, "longest_run": "Our DFT code, PBE0 relaxation (12 atoms, 48 k-points, spin-polarised, 9 steps): 1.9 min on 16 vCPUs (AMD EPYC)"}, {"method": "r²SCAN0", "program": "our DFT code", "values": {"magnetic order": "antiferromagnetic", "spin moment of V": 1.54}, "volume_above_measured_percent": 3.4, "vCPU_hours": 2.5, "longest_run": "Our DFT code, r²SCAN0 single point (12 atoms, 48 k-points, spin-polarised): 2.2 min on 16 vCPUs (AMD EPYC)"}, {"method": "r²SCANh", "program": "our DFT code", "values": {"magnetic order": "antiferromagnetic", "spin moment of V": 1.51}, "volume_above_measured_percent": 3.3, "vCPU_hours": 2.2, "longest_run": "Our DFT code, r²SCANh single point (12 atoms, 48 k-points, spin-polarised): 1.9 min on 16 vCPUs (AMD EPYC)"}]}, "without_a_value": [{"methods": ["AM05 in VASP"], "why": "It gave no result. The electrons did not reach self-consistency."}, {"methods": ["r²SCAN-L in VASP"], "why": "Our set-up doesn't run it."}, {"methods": ["OFR2 in VASP"], "why": "Our set-up doesn't run it."}], "notes_on_the_results": {"notes_on_several_methods": [{"methods": ["BLYP", "revPBE", "RPBE", "revTPSS", "B3LYP"], "note": "Its relaxation moved far from the starting structure, so its bonding may differ from the real crystal's."}, {"methods": ["BLYP", "revPBE", "RPBE", "revTPSS", "B3LYP"], "note": "Its layers, chains or molecules are all but unbound in this functional, so its volume probably depends on where the relaxation stopped."}]}}